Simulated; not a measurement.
{"formula": "FeSb2O4", "space_group": "P4_2/mbc", "property": "heat capacity and entropy", "units": {"standard entropy": "J/(K·mol of atoms)"}, "notes": ["A measured entropy includes any share of the spins and of the conduction electrons, and what expansion adds, which a value at a fixed volume leaves out.", "The starting structure is a measured one from the Crystallography Open Database, with 28 atoms in the primitive cell.", "The ground states with a U are in r²SCAN+U (U = 2.5 eV on Fe).", "Each ground state has the lowest of a few collinear magnetic orders, which needn't be the real crystal's.", "A method without structure_from relaxed the crystal itself. Its time sums all of its runs on this crystal, with any search of magnetic orders. A method with structure_from starts from that ground state, whose runs its time leaves out, and so does one with relaxed_again_from, which then relaxes the crystal by its own method. Runs on elements and free atoms, which many crystals share, are mostly left out too. Machines differ, so like runs' times can differ severalfold. K-points are counted before symmetry."], "measured": [{"quantity": "standard entropy", "value": 26.73, "conditions": "by relaxation calorimetry", "source": "Majzlan et al., Physics and Chemistry of Minerals, 2023"}], "calculated": {"learned potentials": [{"method": "PET-OMat, harmonic, on a structure that the potential relaxed and DFT didn't, at 298 K", "program": "the learned potential PET-OMat", "relaxed_again_from": "r²SCAN+U", "calculation": "harmonic phonons in a learned potential", "values": {"standard entropy": 26.5}, "minus_measured": {"standard entropy": -0.2}, "vCPU_hours": 0.077, "longest_run": "phonopy, phonon spectrum and thermal properties from given force constants (28 atoms): 3 s on 4 vCPUs (Intel Xeon)"}]}, "without_a_value": [{"methods": ["harmonic phonons (functional: r2SCAN)", "harmonic phonons (functional: PBEsol)"], "why": "It ran, and gave no value of this that we count. Its report says: The following don't count as values, since they need every mode to be real."}, {"methods": ["harmonic phonons in a learned potential (potential: PET-MAD)"], "why": "Our set-up doesn't run it: PET-MAD learned from calculations without spin."}, {"methods": ["harmonic phonons in a learned potential (potential: PET-OMAD)"], "why": "Our set-up doesn't run it: PET-OMAD learned from calculations without spin."}]}